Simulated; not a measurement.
{"formula": "Sr2RuO4", "space_group": "I4/mmm", "property": "magnetic order and moments", "units": {}, "notes": ["The measured volume is a single paper's, mostly at room temperature, and other papers' can differ from it by 1 or 2%.", "The starting structure is a measured one from the Crystallography Open Database, with 7 atoms in the primitive cell.", "Each ground state has the lowest of a few collinear magnetic orders, which needn't be the real crystal's.", "A method without structure_from relaxed the crystal itself. Its time sums all of its runs on this crystal, with any search of magnetic orders. A method with structure_from starts from that ground state, whose runs its time leaves out, and so does one with relaxed_again_from, which then relaxes the crystal by its own method. Runs on elements and free atoms, which many crystals share, are mostly left out too. Machines differ, so like runs' times can differ severalfold. K-points are counted before symmetry."], "notes_on_several_methods": [{"methods": ["AM05, among collinear orders", "BLYP, among collinear orders", "revPBE, among collinear orders", "RPBE, among collinear orders", "BEEF-vdW, among collinear orders", "optB88-vdW, among collinear orders", "rVV10, among collinear orders", "vdW-DF-cx, among collinear orders", "vdW-DF2, among collinear orders", "vdW-DF3-opt2, among collinear orders", "LAK, among collinear orders", "MS2, among collinear orders", "revTPSS, among collinear orders", "r²SCAN+D3, among collinear orders", "r²SCAN+D4, among collinear orders", "r²SCAN+rVV10, among collinear orders", "r²SCAN, among collinear orders", "SCAN, among collinear orders"], "note": "The ground state's runs didn't search the filling of the open d or f shell, so a state of lower energy, perhaps with a gap, may have been missed."}], "measured": [{"quantity": "magnetic order", "value": "none", "source": "quoted by Huang and Jeng, Scientific Reports, 2020"}], "calculated": {"the local density approximation": [{"method": "LDA, among collinear orders", "program": "our DFT code", "values": {"magnetic order": "none"}, "volume_above_measured_percent": -5.2, "vCPU_hours": 0.23, "longest_run": "Our DFT code, LDA relaxation (7 atoms, 400 k-points, spin-polarised, 6 steps): 48 s on 4 vCPUs (Intel Xeon)"}], "GGAs": [{"method": "AM05, among collinear orders", "program": "VASP 6.6.1", "values": {"magnetic order": "ferromagnetic"}, "volume_above_measured_percent": -1.8}, {"method": "BLYP, among collinear orders", "program": "our DFT code", "values": {"magnetic order": "antiferromagnetic"}, "volume_above_measured_percent": 5.9, "vCPU_hours": 3.6, "longest_run": "Our DFT code, BLYP relaxation (28 atoms, 96 k-points, spin-polarised, 8 steps): 3.3 min on 16 vCPUs (AMD EPYC)"}, {"method": "PBE, among collinear orders", "program": "our DFT code", "values": {"magnetic order": "none"}, "volume_above_measured_percent": 1.9, "vCPU_hours": 1.4, "longest_run": "Our DFT code, PBE single point (14 atoms, 64 k-points, spin-polarised, light settings): 74 s on 4 vCPUs (Intel Xeon)"}, {"method": "PBEsol, among collinear orders", "program": "our DFT code", "values": {"magnetic order": "none"}, "volume_above_measured_percent": -2.3, "vCPU_hours": 0.58, "longest_run": "Our DFT code, PBEsol relaxation (7 atoms, 400 k-points, spin-polarised, 7 steps): 2.1 min on 4 vCPUs (Intel Xeon)"}, {"method": "revPBE, among collinear orders", "program": "our DFT code", "values": {"magnetic order": "antiferromagnetic"}, "volume_above_measured_percent": 4.5, "vCPU_hours": 4.3, "longest_run": "Our DFT code, revPBE single point with band energies (28 atoms, 400 k-points, bands at 364 k-points, spin-polarised): 3.5 min on 16 vCPUs (AMD EPYC)"}, {"method": "RPBE, among collinear orders", "program": "our DFT code", "values": {"magnetic order": "antiferromagnetic"}, "volume_above_measured_percent": 5.3, "vCPU_hours": 4.1, "longest_run": "Our DFT code, RPBE single point with band energies (28 atoms, 400 k-points, bands at 357 k-points, spin-polarised): 3.8 min on 16 vCPUs (AMD EPYC)"}], "GGAs with dispersion forces": [{"method": "BEEF-vdW, among collinear orders", "program": "VASP 6.6.1", "values": {"magnetic order": "antiferromagnetic"}, "volume_above_measured_percent": 4.1}, {"method": "optB86b-vdW, among collinear orders", "program": "VASP 6.6.1", "qualified_as": {"magnetic order": "undecided"}, "values": {"magnetic order": "none"}, "volume_above_measured_percent": -0.2}, {"method": "optB88-vdW, among collinear orders", "program": "VASP 6.6.1", "qualified_as": {"magnetic order": "undecided"}, "values": {"magnetic order": "antiferromagnetic"}, "volume_above_measured_percent": 1.2}, {"method": "PBE+D3, among collinear orders", "program": "our DFT code", "values": {"magnetic order": "none"}, "volume_above_measured_percent": -0.2, "vCPU_hours": 1.3, "longest_run": "Our DFT code, PBE+D3 single point (14 atoms, 486 k-points, spin-polarised): 3.4 min on 4 vCPUs (Intel Xeon)"}, {"method": "rev-vdW-DF2, among collinear orders", "program": "VASP 6.6.1", "qualified_as": {"magnetic order": "undecided"}, "values": {"magnetic order": "none"}, "volume_above_measured_percent": -0.3}, {"method": "revPBE+D3, among collinear orders", "program": "our DFT code", "values": {"magnetic order": "none"}, "volume_above_measured_percent": 0.1, "vCPU_hours": 0.84, "longest_run": "Our DFT code, revPBE+D3 single point (14 atoms, 64 k-points, spin-polarised, light settings): 94 s on 4 vCPUs (Intel Xeon)"}, {"method": "rVV10, among collinear orders", "program": "VASP 6.6.1", "values": {"magnetic order": "antiferromagnetic"}, "volume_above_measured_percent": 3.5}, {"method": "vdW-DF-cx, among collinear orders", "program": "VASP 6.6.1", "values": {"magnetic order": "ferromagnetic"}, "volume_above_measured_percent": -1.3}, {"method": "vdW-DF2, among collinear orders", "program": "VASP 6.6.1", "values": {"magnetic order": "antiferromagnetic"}, "volume_above_measured_percent": 8.2}, {"method": "vdW-DF3-opt2, among collinear orders", "program": "VASP 6.6.1", "qualified_as": {"magnetic order": "undecided"}, "values": {"magnetic order": "antiferromagnetic"}, "volume_above_measured_percent": -0.4}], "meta-GGAs": [{"method": "LAK, among collinear orders", "program": "VASP 6.6.1", "qualified_as": {"magnetic order": "undecided"}, "values": {"magnetic order": "ferromagnetic"}, "volume_above_measured_percent": 4.2}, {"method": "MS2, among collinear orders", "program": "VASP 6.6.1", "qualified_as": {"magnetic order": "undecided"}, "notes": ["In our tests on magnetic metals, MS2's runs in VASP on one structure settled in states up to 0.17 eV per atom apart."], "values": {"magnetic order": "ferromagnetic"}, "volume_above_measured_percent": 0.7}, {"method": "revTPSS, among collinear orders", "program": "VASP 6.6.1", "values": {"magnetic order": "antiferromagnetic"}, "volume_above_measured_percent": 0.3}, {"method": "r²SCAN+D3, among collinear orders", "program": "our DFT code", "qualified_as": {"magnetic order": "undecided"}, "values": {"magnetic order": "ferromagnetic"}, "volume_above_measured_percent": 0.0, "vCPU_hours": 2.7, "longest_run": "Our DFT code, r²SCAN+D3 relaxation (14 atoms, 540 k-points, spin-polarised, 5 steps): 2.0 min on 16 vCPUs (AMD EPYC)"}, {"method": "r²SCAN+D4, among collinear orders", "program": "our DFT code", "qualified_as": {"magnetic order": "undecided"}, "values": {"magnetic order": "ferromagnetic"}, "volume_above_measured_percent": 0.3, "vCPU_hours": 3.3, "longest_run": "Our DFT code, r²SCAN+D4 relaxation (28 atoms, 120 k-points, spin-polarised, 6 steps): 3.3 min on 16 vCPUs (AMD EPYC)"}, {"method": "r²SCAN+rVV10, among collinear orders", "program": "our DFT code", "qualified_as": {"magnetic order": "undecided"}, "values": {"magnetic order": "ferrimagnetic"}, "volume_above_measured_percent": -0.2, "vCPU_hours": 12, "longest_run": "Our DFT code, r²SCAN+rVV10 relaxation (28 atoms, 120 k-points, spin-polarised, 12 steps): 9.3 min on 16 vCPUs (AMD EPYC)"}, {"method": "r²SCAN, among collinear orders", "program": "our DFT code", "qualified_as": {"magnetic order": "undecided"}, "values": {"magnetic order": "ferromagnetic"}, "volume_above_measured_percent": 0.9, "vCPU_hours": 1.9, "longest_run": "Our DFT code, r²SCAN relaxation (28 atoms, 120 k-points, spin-polarised, 6 steps): 87 s on 16 vCPUs (AMD EPYC)"}, {"method": "r²SCAN, among collinear orders", "program": "VASP 6.6.1", "qualified_as": {"magnetic order": "undecided"}, "values": {"magnetic order": "ferromagnetic"}, "volume_above_measured_percent": 1.0}, {"method": "SCAN, among collinear orders", "program": "VASP 6.6.1", "values": {"magnetic order": "ferromagnetic"}, "volume_above_measured_percent": 0.2}], "hybrid functionals": [{"method": "B3LYP, among a few collinear orders from r²SCAN's search", "program": "our DFT code", "qualified_as": {"magnetic order": "undecided"}, "values": {"magnetic order": "antiferromagnetic"}, "volume_above_measured_percent": 3.5, "vCPU_hours": 32, "longest_run": "Our DFT code, B3LYP relaxation (14 atoms, 100 k-points, spin-polarised, 5 steps): 26 min on 16 vCPUs (Intel Xeon)"}, {"method": "HSE06+D3, among a few collinear orders from r²SCAN's search", "program": "our DFT code", "qualified_as": {"magnetic order": "undecided"}, "values": {"magnetic order": "antiferromagnetic"}, "volume_above_measured_percent": -2.5, "vCPU_hours": 185, "longest_run": "Our DFT code, HSE06+D3 relaxation (28 atoms, 64 k-points, spin-polarised, 9 steps): 3.4 h on 32 vCPUs (AMD EPYC)"}, {"method": "HSE06, among a few collinear orders from r²SCAN's search", "program": "our DFT code", "qualified_as": {"magnetic order": "undecided"}, "values": {"magnetic order": "antiferromagnetic"}, "volume_above_measured_percent": 0.2, "vCPU_hours": 22, "longest_run": "Our DFT code, HSE06 relaxation (14 atoms, 100 k-points, spin-polarised, 7 steps): 14 min on 16 vCPUs (AMD EPYC)"}, {"method": "HSEsol, among a few collinear orders from r²SCAN's search", "program": "our DFT code", "qualified_as": {"magnetic order": "undecided"}, "values": {"magnetic order": "antiferromagnetic"}, "volume_above_measured_percent": -2.6, "vCPU_hours": 26, "longest_run": "Our DFT code, HSEsol single point (14 atoms, 100 k-points, spin-polarised): 15 min on 16 vCPUs (AMD EPYC)"}, {"method": "PBE0, among a few collinear orders from r²SCAN's search", "program": "our DFT code", "values": {"magnetic order": "antiferromagnetic"}, "volume_above_measured_percent": 0.2, "vCPU_hours": 24, "longest_run": "Our DFT code, PBE0 relaxation (14 atoms, 100 k-points, spin-polarised, 6 steps): 13 min on 16 vCPUs (AMD EPYC)"}, {"method": "r²SCAN0, among a few collinear orders from r²SCAN's search", "program": "our DFT code", "qualified_as": {"magnetic order": "its energy against the other sort of order wasn't established"}, "values": {"magnetic order": "antiferromagnetic"}, "volume_above_measured_percent": -0.6, "vCPU_hours": 28, "longest_run": "Our DFT code, r²SCAN0 relaxation (14 atoms, 100 k-points, spin-polarised, 7 steps): 24 min on 16 vCPUs (AMD EPYC)"}, {"method": "r²SCANh, among a few collinear orders from r²SCAN's search", "program": "our DFT code", "qualified_as": {"magnetic order": "undecided"}, "values": {"magnetic order": "antiferromagnetic"}, "volume_above_measured_percent": 0.3, "vCPU_hours": 29, "longest_run": "Our DFT code, r²SCANh relaxation (14 atoms, 100 k-points, spin-polarised, 8 steps): 29 min on 16 vCPUs (AMD EPYC)"}]}, "without_a_value": [{"methods": ["OFR2 in VASP"], "why": "Our set-up doesn't run it."}]}